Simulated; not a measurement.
{"formula": "PbF2", "space_group": "Fm-3m", "property": "thermal conductivity of the lattice", "units": {"thermal conductivity of the lattice": "W/(m K)"}, "notes": ["Defects scatter too, so a real sample's value tends to lie below a perfect crystal's.", "The starting structure is a measured one from the Crystallography Open Database, with 3 atoms in the primitive cell.", "A method without structure_from relaxed the crystal itself. Its time sums all of its runs on this crystal, with any search of magnetic orders. A method with structure_from starts from that ground state, whose runs its time leaves out, and so does one with relaxed_again_from, which then relaxes the crystal by its own method. Runs on elements and free atoms, which many crystals share, are mostly left out too. Machines differ, so like runs' times can differ severalfold. K-points are counted before symmetry."], "measured": [{"quantity": "thermal conductivity of the lattice", "value": 1.4, "conditions": "at 300 K, on a single crystal", "source": "Popov et al., Ionics, 2017"}], "calculated": {"other methods": [{"method": "Slack's formula on r²SCAN's elastic constants, at 300 K", "program": "dft", "structure_from": "r²SCAN", "calculation": "Christoffel's equation for sound", "notes": ["This is Slack's formula, with a Grüneisen parameter that is only guessed from Poisson's ratio. No scattering of phonons was calculated, and it is often over twofold off."], "values": {"thermal conductivity of the lattice": 2.58}, "minus_measured": {"thermal conductivity of the lattice": 1.18}, "vCPU_hours": 0.013, "longest_run": "r²SCAN relaxation in a fixed cell for the elastic constants (3 atoms, 7×7×7 k-mesh, 3 steps): 8 s on 4 vCPUs (Intel Xeon)"}]}}